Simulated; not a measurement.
{"formula": "PbSe", "space_group": "Fm-3m", "property": "formation and cohesive energy", "units": {"formation energy": "eV per atom", "cohesive energy": "eV per atom"}, "notes": ["A measured enthalpy of formation is usually for about 298 K, and from the elements in their standard states. It includes zero-point motion and the heat that the compound and its elements take up from 0 K, which a calculated formation energy leaves out.", "The measured volume is a single paper's, mostly at room temperature, and other papers' can differ from it by 1 or 2%.", "The starting structure is a measured one from the Crystallography Open Database, with 2 atoms in the primitive cell.", "A method without structure_from relaxed the crystal itself. Its time sums all of its runs on this crystal, with any search of magnetic orders. A method with structure_from starts from that ground state, whose runs its time leaves out, and so does one with relaxed_again_from, which then relaxes the crystal by its own method. Runs on elements and free atoms, which many crystals share, are mostly left out too. Machines differ, so like runs' times can differ severalfold. K-points are counted before symmetry."], "measured": [{"quantity": "enthalpy of formation", "value": -0.514, "conditions": "give or take 0.031, by oxide-melt solution calorimetry, taken here to be of the form with space group Fm-3m", "source": "Deore et al., American Mineralogist, 2008"}, {"quantity": "cohesive energy", "value": 2.76, "conditions": "as an enthalpy, which we made from the first enthalpy of formation above and the elements' measured enthalpies of atomisation at 298 K", "source": "for the elements, Cox et al., CODATA Key Values for Thermodynamics, 1989; Grønvold et al., The Actinide Chalcogenides, 1984, as quoted by Chandrasekharaiah and Margrave, J. Phys. Chem. Ref. Data 23, 499, 1994", "remark": "Vibrations, and the free atoms' spin–orbit coupling, usually put such a value below the cohesive energy that is calculated without them, most of all with light or with heavy elements."}], "calculated": {"learned potentials": [{"method": "MACE-MPA-0 (a learned potential that was trained on PBE), at its own relaxed structure and not DFT's", "program": "UPET 0.3.1; MACE 0.3.16; ASE 3.30", "values": {"formation energy": -0.576}, "minus_measured": {"formation energy": -0.062}, "vCPU_hours": 0.2, "longest_run": "The learned potentials MACE-MPA-0, PET-MAD, PET-OMat and PET-OMATPES, relaxation in each (4 atoms): 26 s on 4 vCPUs (AMD EPYC)", "time_is_shared_with": ["PET-MAD", "PET-OMATPES", "PET-OMat"]}, {"method": "PET-MAD (a learned potential that was trained on r²SCAN), at its own relaxed structure and not DFT's", "program": "UPET 0.3.1; MACE 0.3.16; ASE 3.30", "values": {"formation energy": -0.685}, "minus_measured": {"formation energy": -0.171}, "vCPU_hours": 0.2, "longest_run": "The learned potentials MACE-MPA-0, PET-MAD, PET-OMat and PET-OMATPES, relaxation in each (4 atoms): 26 s on 4 vCPUs (AMD EPYC)", "time_is_shared_with": ["PET-OMATPES", "PET-OMat", "MACE-MPA-0"]}, {"method": "PET-OMat (a learned potential that was trained on PBE), at its own relaxed structure and not DFT's", "program": "UPET 0.3.1; MACE 0.3.16; ASE 3.30", "values": {"formation energy": -0.568}, "minus_measured": {"formation energy": -0.054}, "vCPU_hours": 0.2, "longest_run": "The learned potentials MACE-MPA-0, PET-MAD, PET-OMat and PET-OMATPES, relaxation in each (4 atoms): 26 s on 4 vCPUs (AMD EPYC)", "time_is_shared_with": ["PET-MAD", "PET-OMATPES", "MACE-MPA-0"]}, {"method": "PET-OMATPES (a learned potential that was trained on r²SCAN), at its own relaxed structure and not DFT's", "program": "UPET 0.3.1; MACE 0.3.16; ASE 3.30", "values": {"formation energy": -0.681}, "minus_measured": {"formation energy": -0.167}, "vCPU_hours": 0.2, "longest_run": "The learned potentials MACE-MPA-0, PET-MAD, PET-OMat and PET-OMATPES, relaxation in each (4 atoms): 26 s on 4 vCPUs (AMD EPYC)", "time_is_shared_with": ["PET-MAD", "PET-OMat", "MACE-MPA-0"]}], "the local density approximation": [{"method": "LDA", "program": "our DFT code", "notes": ["Its PAW files were made for PBE, and in tests two programs' LDA formation energies typically differed by 0.01 eV per atom, and by 0.02 in oxides."], "values": {"formation energy": -0.522}, "minus_measured": {"formation energy": -0.008}, "volume_above_measured_percent": -4.0, "vCPU_hours": 0.012, "longest_run": "Our DFT code, LDA relaxation (2 atoms, 7×7×7 k-mesh, 5 steps): 3 s on 4 vCPUs (Intel Xeon)"}], "GGAs": [{"method": "AM05", "program": "VASP 6.6.1", "values": {"formation energy": -0.528}, "minus_measured": {"formation energy": -0.014}, "volume_above_measured_percent": -0.2}, {"method": "BLYP", "program": "our DFT code", "values": {"formation energy": -0.608}, "minus_measured": {"formation energy": -0.094}, "volume_above_measured_percent": 12.0, "vCPU_hours": 0.014, "longest_run": "Our DFT code, BLYP relaxation (2 atoms, 7×7×7 k-mesh, 5 steps): 3 s on 4 vCPUs (Intel Xeon)"}, {"method": "PBE", "program": "VASP 6.6.1", "values": {"formation energy": -0.563}, "minus_measured": {"formation energy": -0.049}, "volume_above_measured_percent": 4.7}, {"method": "PBE", "program": "our DFT code", "values": {"formation energy": -0.564}, "minus_measured": {"formation energy": -0.05}, "volume_above_measured_percent": 4.8, "vCPU_hours": 0.0067, "longest_run": "Our DFT code, PBE relaxation (2 atoms, 7×7×7 k-mesh, 4 steps): 2 s on 4 vCPUs (Intel Xeon)"}, {"method": "PBEsol", "program": "our DFT code", "values": {"formation energy": -0.533}, "minus_measured": {"formation energy": -0.019}, "volume_above_measured_percent": -1.0, "vCPU_hours": 0.0089, "longest_run": "Our DFT code, PBEsol single point (2 atoms, 6×6×6 k-mesh, spin-polarised): 2 s on 4 vCPUs (Intel Xeon)"}, {"method": "PBEsol", "program": "VASP 6.6.1", "values": {"formation energy": -0.532}, "minus_measured": {"formation energy": -0.018}, "volume_above_measured_percent": -1.4}, {"method": "revPBE", "program": "our DFT code", "values": {"formation energy": -0.537}, "minus_measured": {"formation energy": -0.023}, "volume_above_measured_percent": 7.7, "vCPU_hours": 0.013, "longest_run": "Our DFT code, revPBE relaxation (2 atoms, 7×7×7 k-mesh, 5 steps): 3 s on 4 vCPUs (Intel Xeon)"}, {"method": "RPBE", "program": "our DFT code", "values": {"formation energy": -0.534}, "minus_measured": {"formation energy": -0.02}, "volume_above_measured_percent": 8.8, "vCPU_hours": 0.013, "longest_run": "Our DFT code, RPBE relaxation (2 atoms, 7×7×7 k-mesh, 5 steps): 3 s on 4 vCPUs (Intel Xeon)"}], "GGAs with dispersion forces": [{"method": "BEEF-vdW", "program": "VASP 6.6.1", "values": {"formation energy": -0.59}, "minus_measured": {"formation energy": -0.076}, "volume_above_measured_percent": 7.9}, {"method": "optB86b-vdW", "program": "VASP 6.6.1", "values": {"formation energy": -0.564}, "minus_measured": {"formation energy": -0.05}, "volume_above_measured_percent": 1.6}, {"method": "optB88-vdW", "program": "VASP 6.6.1", "values": {"formation energy": -0.593}, "minus_measured": {"formation energy": -0.079}, "volume_above_measured_percent": 4.0}, {"method": "PBE+D3", "program": "our DFT code", "values": {"formation energy": -0.561}, "minus_measured": {"formation energy": -0.047}, "volume_above_measured_percent": 0.6, "vCPU_hours": 0.0089, "longest_run": "Our DFT code, PBE+D3 relaxation (2 atoms, 7×7×7 k-mesh, 4 steps): 2 s on 4 vCPUs (Intel Xeon)"}, {"method": "rev-vdW-DF2", "program": "VASP 6.6.1", "values": {"formation energy": -0.564}, "minus_measured": {"formation energy": -0.05}, "volume_above_measured_percent": 2.2}, {"method": "revPBE+D3", "program": "our DFT code", "values": {"formation energy": -0.56}, "minus_measured": {"formation energy": -0.046}, "volume_above_measured_percent": -0.5, "vCPU_hours": 0.011, "longest_run": "Our DFT code, revPBE+D3 relaxation (2 atoms, 7×7×7 k-mesh, 5 steps): 3 s on 4 vCPUs (Intel Xeon)"}, {"method": "rVV10", "program": "VASP 6.6.1", "values": {"formation energy": -0.572}, "minus_measured": {"formation energy": -0.058}, "volume_above_measured_percent": 6.5}, {"method": "vdW-DF-cx", "program": "VASP 6.6.1", "values": {"formation energy": -0.545}, "minus_measured": {"formation energy": -0.031}, "volume_above_measured_percent": -0.3}, {"method": "vdW-DF2", "program": "VASP 6.6.1", "values": {"formation energy": -0.636}, "minus_measured": {"formation energy": -0.122}, "volume_above_measured_percent": 14.9}, {"method": "vdW-DF3-opt2", "program": "VASP 6.6.1", "values": {"formation energy": -0.559}, "minus_measured": {"formation energy": -0.045}, "volume_above_measured_percent": 1.5}, {"method": "BEEF-vdW, with its ensemble's spread", "program": "VASP 6.6.1", "relaxed_again_from": "r²SCAN+rVV10", "uncertainty_of_the_calculation": {"formation energy": 0.09}, "values": {"formation energy": -0.59}, "minus_measured": {"formation energy": -0.076}}], "meta-GGAs": [{"method": "LAK", "program": "VASP 6.6.1", "values": {"formation energy": -0.685}, "minus_measured": {"formation energy": -0.171}, "volume_above_measured_percent": 10.5}, {"method": "MS2", "program": "VASP 6.6.1", "values": {"formation energy": -0.514}, "minus_measured": {"formation energy": 0.0}, "volume_above_measured_percent": -0.1}, {"method": "OFR2", "program": "VASP 6.6.1", "notes": ["In our tests this functional took one or more elements, which it isn't run on, to energies that seem too low by over 0.1 eV per atom. A compound could do the same."], "values": {"formation energy": -0.62}, "minus_measured": {"formation energy": -0.106}, "volume_above_measured_percent": -1.0}, {"method": "revTPSS", "program": "VASP 6.6.1", "notes": ["In our tests this functional took one or more elements, which it isn't run on, to energies that seem too low by over 0.1 eV per atom. A compound could do the same."], "values": {"formation energy": -0.556}, "minus_measured": {"formation energy": -0.042}, "volume_above_measured_percent": 1.6}, {"method": "r²SCAN", "program": "our DFT code", "values": {"formation energy": -0.676, "cohesive energy": 3.35}, "minus_measured": {"formation energy": -0.162, "cohesive energy": 0.59}, "volume_above_measured_percent": 2.8, "vCPU_hours": 0.013, "longest_run": "Our DFT code, r²SCAN relaxation (2 atoms, 7×7×7 k-mesh, 4 steps): 4 s on 4 vCPUs (Intel Xeon)"}, {"method": "r²SCAN", "program": "VASP 6.6.1", "values": {"formation energy": -0.674, "cohesive energy": 3.35}, "minus_measured": {"formation energy": -0.16, "cohesive energy": 0.59}, "volume_above_measured_percent": 2.7}, {"method": "r²SCAN", "program": "ABINIT 10.8.3", "values": {"formation energy": -0.677}, "minus_measured": {"formation energy": -0.163}, "volume_above_measured_percent": 2.8}, {"method": "r²SCAN+D3", "program": "our DFT code", "values": {"formation energy": -0.677}, "minus_measured": {"formation energy": -0.163}, "volume_above_measured_percent": 1.0, "vCPU_hours": 0.012, "longest_run": "Our DFT code, r²SCAN+D3 single point (2 atoms, 6×6×6 k-mesh, spin-polarised): 3 s on 4 vCPUs (Intel Xeon)"}, {"method": "r²SCAN+D4", "program": "our DFT code", "values": {"formation energy": -0.678}, "minus_measured": {"formation energy": -0.164}, "volume_above_measured_percent": 1.5, "vCPU_hours": 0.011, "longest_run": "Our DFT code, r²SCAN+D4 single point (2 atoms, 6×6×6 k-mesh, spin-polarised): 3 s on 4 vCPUs (Intel Xeon)"}, {"method": "r²SCAN+rVV10", "program": "our DFT code", "values": {"formation energy": -0.669, "cohesive energy": 3.57}, "minus_measured": {"formation energy": -0.155, "cohesive energy": 0.81}, "volume_above_measured_percent": 0.9, "vCPU_hours": 0.024, "longest_run": "Our DFT code, r²SCAN+rVV10 relaxation (2 atoms, 7×7×7 k-mesh, 4 steps): 7 s on 4 vCPUs (Intel Xeon)"}, {"method": "r²SCAN-L", "program": "VASP 6.6.1", "notes": ["In our tests this functional took one or more elements, which it isn't run on, to energies that seem too low by over 0.1 eV per atom. A compound could do the same."], "values": {"formation energy": -0.675}, "minus_measured": {"formation energy": -0.161}, "volume_above_measured_percent": 3.7}, {"method": "SCAN", "program": "VASP 6.6.1", "values": {"formation energy": -0.561}, "minus_measured": {"formation energy": -0.047}, "volume_above_measured_percent": 1.5}, {"method": "r²SCAN+rVV10, corrected for spin–orbit coupling", "program": "our DFT code", "structure_from": "r²SCAN+rVV10", "spin_orbit_shift_from": {"formation energy": "r²SCAN+rVV10+SOC in our DFT code", "cohesive energy": "r²SCAN+rVV10+SOC in our DFT code"}, "values": {"formation energy": -0.563}, "minus_measured": {"formation energy": -0.049}, "vCPU_hours": 0.0078, "longest_run": "Our DFT code, r²SCAN+rVV10+SOC single point with band energies (2 atoms, 6×6×6 k-mesh, bands at 6 k-points): 7 s on 4 vCPUs (Intel Xeon)"}, {"method": "r²SCAN, corrected for spin–orbit coupling", "program": "our DFT code", "structure_from": "r²SCAN", "spin_orbit_shift_from": {"formation energy": "r²SCAN+SOC in our DFT code", "cohesive energy": "r²SCAN+SOC in our DFT code"}, "values": {"formation energy": -0.566}, "minus_measured": {"formation energy": -0.052}, "vCPU_hours": 0.012, "longest_run": "Our DFT code, r²SCAN+SOC single point with band energies (2 atoms, 6×6×6 k-mesh, with a search for the band edges over many further k-points): 7 s on 4 vCPUs (Intel Xeon)"}], "hybrid functionals": [{"method": "B3LYP", "program": "our DFT code", "values": {"formation energy": -0.665}, "minus_measured": {"formation energy": -0.151}, "volume_above_measured_percent": 8.8, "vCPU_hours": 0.19, "longest_run": "Our DFT code, B3LYP relaxation (2 atoms, 5×5×5 k-mesh, 4 steps): 36 s on 16 vCPUs (Intel Xeon)"}, {"method": "HSE06", "program": "our DFT code", "values": {"formation energy": -0.607}, "minus_measured": {"formation energy": -0.093}, "volume_above_measured_percent": 2.3, "vCPU_hours": 0.097, "longest_run": "Our DFT code, HSE06 relaxation (2 atoms, 5×5×5 k-mesh, 4 steps): 14 s on 16 vCPUs (Intel Xeon)"}, {"method": "HSE06", "program": "VASP 6.6.1", "values": {"formation energy": -0.619}, "minus_measured": {"formation energy": -0.105}, "volume_above_measured_percent": 2.3}, {"method": "HSE06+D3", "program": "our DFT code", "values": {"formation energy": -0.611}, "minus_measured": {"formation energy": -0.097}, "volume_above_measured_percent": -2.8, "vCPU_hours": 0.22, "longest_run": "Our DFT code, HSE06+D3 relaxation (2 atoms, 5×5×5 k-mesh, 4 steps): 23 s on 16 vCPUs (Intel Xeon)"}, {"method": "HSEsol", "program": "our DFT code", "values": {"formation energy": -0.598}, "minus_measured": {"formation energy": -0.084}, "volume_above_measured_percent": -1.3, "vCPU_hours": 0.12, "longest_run": "Our DFT code, HSEsol relaxation (2 atoms, 5×5×5 k-mesh, 4 steps): 17 s on 16 vCPUs (Intel Xeon)"}, {"method": "PBE0", "program": "our DFT code", "values": {"formation energy": -0.621}, "minus_measured": {"formation energy": -0.107}, "volume_above_measured_percent": 2.3, "vCPU_hours": 0.087, "longest_run": "Our DFT code, PBE0 relaxation (2 atoms, 5×5×5 k-mesh, 3 steps): 10 s on 16 vCPUs (Intel Xeon)"}, {"method": "r²SCAN0", "program": "our DFT code", "values": {"formation energy": -0.694}, "minus_measured": {"formation energy": -0.18}, "volume_above_measured_percent": 1.7, "vCPU_hours": 0.13, "longest_run": "Our DFT code, r²SCAN0 relaxation (2 atoms, 5×5×5 k-mesh, 4 steps): 14 s on 16 vCPUs (Intel Xeon)"}, {"method": "r²SCANh", "program": "our DFT code", "values": {"formation energy": -0.684}, "minus_measured": {"formation energy": -0.17}, "volume_above_measured_percent": 2.3, "vCPU_hours": 0.1, "longest_run": "Our DFT code, r²SCANh relaxation (2 atoms, 5×5×5 k-mesh, 4 steps): 16 s on 16 vCPUs (Intel Xeon)"}, {"method": "HSE06, corrected for spin–orbit coupling", "program": "our DFT code", "structure_from": "HSE06", "spin_orbit_shift_from": {"formation energy": "r²SCAN+SOC in our DFT code"}, "values": {"formation energy": -0.497}, "minus_measured": {"formation energy": 0.017}, "vCPU_hours": 0.64, "longest_run": "Our DFT code, HSE06+SOC single point with band energies (2 atoms, 6×6×6 k-mesh, bands at 3 k-points): 81 s on 16 vCPUs (Intel Xeon)"}], "the RPA": [{"method": "RPA", "program": "VASP 6.6.1", "structure_from": "r²SCAN+rVV10", "uncertainty_of_the_calculation": {"formation energy": 0.03, "cohesive energy": 0.06}, "notes": ["The RPA's orbitals, r²SCAN's and not PBEsol's, were chosen here partly because they matched measured energies and volumes slightly better, in tests that may have included this crystal."], "values": {"formation energy": -0.63, "cohesive energy": 3.32}, "minus_measured": {"formation energy": -0.12, "cohesive energy": 0.56}}], "quantum Monte Carlo and coupled clusters": [{"method": "AFQMC", "program": "Our DFT code; VASP 6.6.1", "structure_from": "r²SCAN+rVV10", "uncertainty_of_the_calculation": {"cohesive energy": 0.14}, "notes": ["Our DFT code calculated the energy by auxiliary-field quantum Monte Carlo (AFQMC) for the structure that r²SCAN+rVV10 relaxed, in a supercell of 8 atoms at one k-point, with a basis made from PBEsol's orbitals. VASP carried it to the infinite crystal by the random-phase approximation (RPA) on Hartree–Fock orbitals."], "values": {"cohesive energy": 3.56}, "minus_measured": {"cohesive energy": 0.8}}]}, "without_a_value": [{"methods": ["diffusion Monte Carlo on cohesion, using Quantum ESPRESSO 7.5 only for DFT steps"], "why": "It gave no result. The calculation failed on PbSe in Fm-3m. It has almost no gap in LDA, whose orbitals this tool takes, and the tool is set up only for a clear one."}]}